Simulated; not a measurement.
{"formula": "K", "space_group": "Im-3m", "property": "Sommerfeld coefficient", "units": {"Sommerfeld coefficient": "mJ/(mol K²)"}, "notes": ["A measured coefficient includes the enhancement of the electrons' mass by phonons and by spin fluctuations.", "The measured volume is a single paper's, mostly at room temperature, and other papers' can differ from it by 1 or 2%.", "A value from a ground state's bands leaves out spin–orbit coupling.", "The starting structure is a measured one from the Crystallography Open Database, with 1 atom in the primitive cell.", "A method without structure_from relaxed the crystal itself. Its time sums all of its runs on this crystal, with any search of magnetic orders. A method with structure_from starts from that ground state, whose runs its time leaves out, and so does one with relaxed_again_from, which then relaxes the crystal by its own method. Runs on elements and free atoms, which many crystals share, are mostly left out too. Machines differ, so like runs' times can differ severalfold. K-points are counted before symmetry."], "measured": [{"quantity": "Sommerfeld coefficient", "value": 2.08, "conditions": "from the heat capacity", "source": "quoted by Wikipedia"}], "calculated": {"the local density approximation": [{"method": "LDA's bands alone, averaged over about 0.1 eV", "program": "our DFT code", "values": {"Sommerfeld coefficient": 1.72}, "minus_measured": {"Sommerfeld coefficient": -0.36}, "volume_above_measured_percent": -11.3, "vCPU_hours": 0.013, "longest_run": "Our DFT code, LDA single point (1 atom, 5×5×5 k-mesh, spin-polarised): 3 s on 4 vCPUs (AMD EPYC)"}], "GGAs": [{"method": "AM05's bands alone, averaged over about 0.1 eV", "program": "VASP 6.6.1", "values": {"Sommerfeld coefficient": 1.8}, "minus_measured": {"Sommerfeld coefficient": -0.28}, "volume_above_measured_percent": 2.6}, {"method": "BLYP's bands alone, averaged over about 0.1 eV", "program": "our DFT code", "values": {"Sommerfeld coefficient": 1.83}, "minus_measured": {"Sommerfeld coefficient": -0.25}, "volume_above_measured_percent": 4.7, "vCPU_hours": 0.016, "longest_run": "Our DFT code, BLYP relaxation (1 atom, 11×11×11 k-mesh, 4 steps): 4 s on 4 vCPUs (AMD EPYC)"}, {"method": "PBE's bands alone, averaged over about 0.1 eV", "program": "our DFT code", "values": {"Sommerfeld coefficient": 1.8}, "minus_measured": {"Sommerfeld coefficient": -0.28}, "volume_above_measured_percent": 2.0, "vCPU_hours": 0.02, "longest_run": "Our DFT code, PBE relaxation (1 atom, 11×11×11 k-mesh, spin-polarised, 4 steps): 6 s on 4 vCPUs (AMD EPYC)"}, {"method": "PBEsol's bands alone, averaged over about 0.1 eV", "program": "our DFT code", "values": {"Sommerfeld coefficient": 1.78}, "minus_measured": {"Sommerfeld coefficient": -0.3}, "volume_above_measured_percent": -1.9, "vCPU_hours": 0.018, "longest_run": "Our DFT code, PBEsol relaxation (1 atom, 11×11×11 k-mesh, spin-polarised, 5 steps): 4 s on 4 vCPUs (AMD EPYC)"}, {"method": "revPBE's bands alone, averaged over about 0.1 eV", "program": "our DFT code", "values": {"Sommerfeld coefficient": 1.87}, "minus_measured": {"Sommerfeld coefficient": -0.21}, "volume_above_measured_percent": 10.2, "vCPU_hours": 0.02, "longest_run": "Our DFT code, revPBE relaxation (1 atom, 11×11×11 k-mesh, spin-polarised, 6 steps): 5 s on 4 vCPUs (AMD EPYC)"}, {"method": "RPBE's bands alone, averaged over about 0.1 eV", "program": "our DFT code", "values": {"Sommerfeld coefficient": 1.88}, "minus_measured": {"Sommerfeld coefficient": -0.2}, "volume_above_measured_percent": 11.2, "vCPU_hours": 0.029, "longest_run": "Our DFT code, RPBE relaxation (1 atom, 11×11×11 k-mesh, spin-polarised, 6 steps): 8 s on 4 vCPUs (AMD EPYC)"}], "GGAs with dispersion forces": [{"method": "BEEF-vdW's bands alone, averaged over about 0.1 eV", "program": "VASP 6.6.1", "values": {"Sommerfeld coefficient": 1.81}, "minus_measured": {"Sommerfeld coefficient": -0.27}, "volume_above_measured_percent": 3.8}, {"method": "optB86b-vdW's bands alone, averaged over about 0.1 eV", "program": "VASP 6.6.1", "values": {"Sommerfeld coefficient": 1.76}, "minus_measured": {"Sommerfeld coefficient": -0.32}, "volume_above_measured_percent": -2.9}, {"method": "optB88-vdW's bands alone, averaged over about 0.1 eV", "program": "VASP 6.6.1", "values": {"Sommerfeld coefficient": 1.75}, "minus_measured": {"Sommerfeld coefficient": -0.33}, "volume_above_measured_percent": -4.8}, {"method": "PBE+D3's bands alone, averaged over about 0.1 eV", "program": "our DFT code", "values": {"Sommerfeld coefficient": 1.76}, "minus_measured": {"Sommerfeld coefficient": -0.32}, "volume_above_measured_percent": -4.8, "vCPU_hours": 0.026, "longest_run": "Our DFT code, PBE+D3 relaxation (1 atom, 11×11×11 k-mesh, spin-polarised, 5 steps): 8 s on 4 vCPUs (AMD EPYC)"}, {"method": "rev-vdW-DF2's bands alone, averaged over about 0.1 eV", "program": "VASP 6.6.1", "values": {"Sommerfeld coefficient": 1.76}, "minus_measured": {"Sommerfeld coefficient": -0.32}, "volume_above_measured_percent": -2.7}, {"method": "revPBE+D3's bands alone, averaged over about 0.1 eV", "program": "our DFT code", "values": {"Sommerfeld coefficient": 1.78}, "minus_measured": {"Sommerfeld coefficient": -0.3}, "volume_above_measured_percent": -1.9, "vCPU_hours": 0.022, "longest_run": "Our DFT code, revPBE+D3 relaxation (1 atom, 11×11×11 k-mesh, spin-polarised, 5 steps): 5 s on 4 vCPUs (AMD EPYC)"}, {"method": "rVV10's bands alone, averaged over about 0.1 eV", "program": "VASP 6.6.1", "values": {"Sommerfeld coefficient": 1.73}, "minus_measured": {"Sommerfeld coefficient": -0.35}, "volume_above_measured_percent": -6.3}, {"method": "vdW-DF-cx's bands alone, averaged over about 0.1 eV", "program": "VASP 6.6.1", "values": {"Sommerfeld coefficient": 1.8}, "minus_measured": {"Sommerfeld coefficient": -0.28}, "volume_above_measured_percent": 2.8}, {"method": "vdW-DF2's bands alone, averaged over about 0.1 eV", "program": "VASP 6.6.1", "values": {"Sommerfeld coefficient": 1.76}, "minus_measured": {"Sommerfeld coefficient": -0.32}, "volume_above_measured_percent": -4.2}, {"method": "vdW-DF3-opt2's bands alone, averaged over about 0.1 eV", "program": "VASP 6.6.1", "values": {"Sommerfeld coefficient": 1.75}, "minus_measured": {"Sommerfeld coefficient": -0.33}, "volume_above_measured_percent": -4.3}], "meta-GGAs": [{"method": "LAK's bands alone, averaged over about 0.1 eV", "program": "VASP 6.6.1", "values": {"Sommerfeld coefficient": 1.62}, "minus_measured": {"Sommerfeld coefficient": -0.46}, "volume_above_measured_percent": 1.7}, {"method": "MS2's bands alone, averaged over about 0.1 eV", "program": "VASP 6.6.1", "values": {"Sommerfeld coefficient": 1.76}, "minus_measured": {"Sommerfeld coefficient": -0.32}, "volume_above_measured_percent": 2.6}, {"method": "revTPSS's bands alone, averaged over about 0.1 eV", "program": "VASP 6.6.1", "values": {"Sommerfeld coefficient": 1.82}, "minus_measured": {"Sommerfeld coefficient": -0.26}, "volume_above_measured_percent": 4.2}, {"method": "r²SCAN's bands alone, averaged over about 0.1 eV", "program": "our DFT code", "values": {"Sommerfeld coefficient": 1.7}, "minus_measured": {"Sommerfeld coefficient": -0.38}, "volume_above_measured_percent": 5.8, "vCPU_hours": 0.023, "longest_run": "Our DFT code, r²SCAN relaxation (1 atom, 11×11×11 k-mesh, spin-polarised, 5 steps): 5 s on 4 vCPUs (AMD EPYC)"}, {"method": "r²SCAN's bands alone, averaged over about 0.1 eV", "program": "VASP 6.6.1", "values": {"Sommerfeld coefficient": 1.69}, "minus_measured": {"Sommerfeld coefficient": -0.39}, "volume_above_measured_percent": 5.8}, {"method": "r²SCAN+D3's bands alone, averaged over about 0.1 eV", "program": "our DFT code", "values": {"Sommerfeld coefficient": 1.68}, "minus_measured": {"Sommerfeld coefficient": -0.4}, "volume_above_measured_percent": 2.6, "vCPU_hours": 0.028, "longest_run": "Our DFT code, r²SCAN+D3 relaxation (1 atom, 11×11×11 k-mesh, spin-polarised, 4 steps): 9 s on 4 vCPUs (AMD EPYC)"}, {"method": "r²SCAN+D4's bands alone, averaged over about 0.1 eV", "program": "our DFT code", "values": {"Sommerfeld coefficient": 1.7}, "minus_measured": {"Sommerfeld coefficient": -0.38}, "volume_above_measured_percent": 4.6, "vCPU_hours": 0.029, "longest_run": "Our DFT code, r²SCAN+D4 relaxation (1 atom, 11×11×11 k-mesh, spin-polarised, 4 steps): 9 s on 4 vCPUs (AMD EPYC)"}, {"method": "r²SCAN+rVV10's bands alone, averaged over about 0.1 eV", "program": "our DFT code", "values": {"Sommerfeld coefficient": 1.69}, "minus_measured": {"Sommerfeld coefficient": -0.39}, "volume_above_measured_percent": 3.4, "vCPU_hours": 0.02, "longest_run": "Our DFT code, r²SCAN+rVV10 relaxation (1 atom, 11×11×11 k-mesh, spin-polarised, 2 steps): 4 s on 4 vCPUs (AMD EPYC)"}]}, "without_a_value": [{"methods": ["SCAN in VASP"], "why": "It gave no result. The electrons did not reach self-consistency."}, {"methods": ["OFR2 in VASP"], "why": "Our set-up doesn't run it."}]}